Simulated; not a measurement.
{"formula": "Cr3Si", "space_group": "Pm-3n", "property": "stiffness", "units": {"isotropic Young's modulus": "GPa", "elastic constant C₁₁": "GPa", "elastic constant C₁₂": "GPa", "elastic constant C₄₄": "GPa", "hardness": "GPa"}, "notes": ["Crystals usually soften as they warm, so a modulus that is measured at room temperature tends to lie below the true one at 0 K.", "A hardness depends on the load, and on the sample's defects and grain size.", "The starting structure is a measured one from the Crystallography Open Database, with 8 atoms in the primitive cell.", "Each ground state has the lowest of a few collinear magnetic orders, which needn't be the real crystal's.", "A method without structure_from relaxed the crystal itself. Its time sums all of its runs on this crystal, with any search of magnetic orders. A method with structure_from starts from that ground state, whose runs its time leaves out, and so does one with relaxed_again_from, which then relaxes the crystal by its own method. Runs on elements and free atoms, which many crystals share, are mostly left out too. Machines differ, so like runs' times can differ severalfold. K-points are counted before symmetry."], "measured": [{"quantity": "isotropic Young's modulus", "value": 342, "conditions": "from the elastic constants, on a single crystal", "source": "Bei, thesis, 2003"}, {"quantity": "elastic constant C₁₁", "value": 415.5, "conditions": "from ultrasonic wave speeds, on a single crystal", "source": "Bei, thesis, 2003"}, {"quantity": "elastic constant C₁₂", "value": 98.7, "conditions": "from ultrasonic wave speeds, on a single crystal", "source": "Bei, thesis, 2003"}, {"quantity": "elastic constant C₄₄", "value": 128.7, "conditions": "from ultrasonic wave speeds, on a single crystal", "source": "Bei, thesis, 2003"}, {"quantity": "hardness", "value": 11.9, "conditions": "a Vickers hardness, under 4.9 N, by indentation, on a single crystal", "source": "Bei, thesis, 2003"}], "calculated": {"the local density approximation": [{"method": "LDA", "program": "our DFT code", "structure_from": "LDA", "calculation": "small strains", "values": {"isotropic Young's modulus": 428, "elastic constant C₁₁": 542, "elastic constant C₁₂": 154, "elastic constant C₄₄": 158}, "minus_measured": {"isotropic Young's modulus": 86, "elastic constant C₁₁": 126, "elastic constant C₁₂": 55, "elastic constant C₄₄": 29}, "vCPU_hours": 0.2, "longest_run": "Our DFT code, LDA relaxation in a fixed cell for the elastic constants (8 atoms, 15×15×15 k-mesh, 4 steps): 24 s on 16 vCPUs (AMD EPYC)"}], "GGAs": [{"method": "AM05", "program": "VASP 6.6.1", "structure_from": "AM05", "calculation": "small strains", "values": {"isotropic Young's modulus": 422, "elastic constant C₁₁": 524, "elastic constant C₁₂": 140, "elastic constant C₄₄": 157}, "minus_measured": {"isotropic Young's modulus": 80, "elastic constant C₁₁": 108, "elastic constant C₁₂": 41, "elastic constant C₄₄": 28}}, {"method": "BLYP", "program": "our DFT code", "structure_from": "BLYP", "calculation": "small strains", "values": {"isotropic Young's modulus": 325, "elastic constant C₁₁": 418, "elastic constant C₁₂": 123, "elastic constant C₄₄": 119}, "minus_measured": {"isotropic Young's modulus": -17, "elastic constant C₁₁": 2, "elastic constant C₁₂": 24, "elastic constant C₄₄": -10}, "vCPU_hours": 0.46, "longest_run": "Our DFT code, BLYP relaxation in a fixed cell for the elastic constants (8 atoms, 15×15×15 k-mesh, 4 steps): 67 s on 16 vCPUs (Intel Xeon)"}, {"method": "PBE", "program": "our DFT code", "structure_from": "PBE", "calculation": "small strains", "values": {"isotropic Young's modulus": 384, "elastic constant C₁₁": 481, "elastic constant C₁₂": 130, "elastic constant C₄₄": 143}, "minus_measured": {"isotropic Young's modulus": 42, "elastic constant C₁₁": 66, "elastic constant C₁₂": 31, "elastic constant C₄₄": 14}, "vCPU_hours": 0.52, "longest_run": "Our DFT code, PBE relaxation in a fixed cell for the elastic constants (8 atoms, 15×15×15 k-mesh, 4 steps): 63 s on 16 vCPUs (Intel Xeon)"}, {"method": "PBEsol", "program": "our DFT code", "structure_from": "PBEsol", "calculation": "small strains", "values": {"isotropic Young's modulus": 414, "elastic constant C₁₁": 519, "elastic constant C₁₂": 142, "elastic constant C₄₄": 154}, "minus_measured": {"isotropic Young's modulus": 72, "elastic constant C₁₁": 104, "elastic constant C₁₂": 43, "elastic constant C₄₄": 25}, "vCPU_hours": 0.27, "longest_run": "Our DFT code, PBEsol relaxation in a fixed cell for the elastic constants (8 atoms, 15×15×15 k-mesh, 4 steps): 38 s on 16 vCPUs (Intel Xeon)"}, {"method": "revPBE", "program": "our DFT code", "structure_from": "revPBE", "calculation": "small strains", "values": {"isotropic Young's modulus": 374, "elastic constant C₁₁": 465, "elastic constant C₁₂": 124, "elastic constant C₄₄": 139}, "minus_measured": {"isotropic Young's modulus": 32, "elastic constant C₁₁": 50, "elastic constant C₁₂": 25, "elastic constant C₄₄": 10}, "vCPU_hours": 0.32, "longest_run": "Our DFT code, revPBE relaxation in a fixed cell for the elastic constants (8 atoms, 15×15×15 k-mesh, 5 steps): 49 s on 16 vCPUs (Intel Xeon)"}, {"method": "RPBE", "program": "our DFT code", "structure_from": "RPBE", "calculation": "small strains", "values": {"isotropic Young's modulus": 369, "elastic constant C₁₁": 459, "elastic constant C₁₂": 122, "elastic constant C₄₄": 138}, "minus_measured": {"isotropic Young's modulus": 27, "elastic constant C₁₁": 44, "elastic constant C₁₂": 23, "elastic constant C₄₄": 9}, "vCPU_hours": 0.46, "longest_run": "Our DFT code, RPBE relaxation in a fixed cell for the elastic constants (8 atoms, 15×15×15 k-mesh, 5 steps): 63 s on 16 vCPUs (Intel Xeon)"}], "GGAs with dispersion forces": [{"method": "BEEF-vdW", "program": "VASP 6.6.1", "structure_from": "BEEF-vdW", "calculation": "small strains", "values": {"isotropic Young's modulus": 385, "elastic constant C₁₁": 484, "elastic constant C₁₂": 127, "elastic constant C₄₄": 142}, "minus_measured": {"isotropic Young's modulus": 43, "elastic constant C₁₁": 68, "elastic constant C₁₂": 28, "elastic constant C₄₄": 13}}, {"method": "optB86b-vdW", "program": "VASP 6.6.1", "structure_from": "optB86b-vdW", "calculation": "small strains", "values": {"isotropic Young's modulus": 393, "elastic constant C₁₁": 497, "elastic constant C₁₂": 136, "elastic constant C₄₄": 144}, "minus_measured": {"isotropic Young's modulus": 51, "elastic constant C₁₁": 82, "elastic constant C₁₂": 37, "elastic constant C₄₄": 15}}, {"method": "optB88-vdW", "program": "VASP 6.6.1", "structure_from": "optB88-vdW", "calculation": "small strains", "values": {"isotropic Young's modulus": 369, "elastic constant C₁₁": 472, "elastic constant C₁₂": 133, "elastic constant C₄₄": 134}, "minus_measured": {"isotropic Young's modulus": 27, "elastic constant C₁₁": 56, "elastic constant C₁₂": 34, "elastic constant C₄₄": 5}}, {"method": "PBE+D3", "program": "our DFT code", "structure_from": "PBE+D3", "calculation": "small strains", "values": {"isotropic Young's modulus": 417, "elastic constant C₁₁": 521, "elastic constant C₁₂": 136, "elastic constant C₄₄": 154}, "minus_measured": {"isotropic Young's modulus": 75, "elastic constant C₁₁": 106, "elastic constant C₁₂": 37, "elastic constant C₄₄": 25}, "vCPU_hours": 0.21, "longest_run": "Our DFT code, PBE+D3 relaxation in a fixed cell for the elastic constants (8 atoms, 15×15×15 k-mesh, 3 steps): 24 s on 16 vCPUs (Intel Xeon)"}, {"method": "rev-vdW-DF2", "program": "VASP 6.6.1", "structure_from": "rev-vdW-DF2", "calculation": "small strains", "values": {"isotropic Young's modulus": 390, "elastic constant C₁₁": 494, "elastic constant C₁₂": 135, "elastic constant C₄₄": 143}, "minus_measured": {"isotropic Young's modulus": 48, "elastic constant C₁₁": 78, "elastic constant C₁₂": 36, "elastic constant C₄₄": 14}}, {"method": "revPBE+D3", "program": "our DFT code", "structure_from": "revPBE+D3", "calculation": "small strains", "values": {"isotropic Young's modulus": 436, "elastic constant C₁₁": 544, "elastic constant C₁₂": 135, "elastic constant C₄₄": 161}, "minus_measured": {"isotropic Young's modulus": 94, "elastic constant C₁₁": 128, "elastic constant C₁₂": 36, "elastic constant C₄₄": 32}, "vCPU_hours": 0.23, "longest_run": "Our DFT code, revPBE+D3 relaxation in a fixed cell for the elastic constants (8 atoms, 15×15×15 k-mesh, 4 steps): 34 s on 16 vCPUs (Intel Xeon)"}, {"method": "rVV10", "program": "VASP 6.6.1", "structure_from": "rVV10", "calculation": "small strains", "values": {"isotropic Young's modulus": 386, "elastic constant C₁₁": 485, "elastic constant C₁₂": 129, "elastic constant C₄₄": 142}, "minus_measured": {"isotropic Young's modulus": 44, "elastic constant C₁₁": 70, "elastic constant C₁₂": 30, "elastic constant C₄₄": 13}}, {"method": "vdW-DF-cx", "program": "VASP 6.6.1", "structure_from": "vdW-DF-cx", "calculation": "small strains", "values": {"isotropic Young's modulus": 405, "elastic constant C₁₁": 512, "elastic constant C₁₂": 139, "elastic constant C₄₄": 149}, "minus_measured": {"isotropic Young's modulus": 63, "elastic constant C₁₁": 96, "elastic constant C₁₂": 40, "elastic constant C₄₄": 20}}, {"method": "vdW-DF2", "program": "VASP 6.6.1", "structure_from": "vdW-DF2", "calculation": "small strains", "values": {"isotropic Young's modulus": 330, "elastic constant C₁₁": 422, "elastic constant C₁₂": 117, "elastic constant C₄₄": 120}, "minus_measured": {"isotropic Young's modulus": -12, "elastic constant C₁₁": 6, "elastic constant C₁₂": 18, "elastic constant C₄₄": -9}}, {"method": "vdW-DF3-opt2", "program": "VASP 6.6.1", "structure_from": "vdW-DF3-opt2", "calculation": "small strains", "values": {"isotropic Young's modulus": 392, "elastic constant C₁₁": 497, "elastic constant C₁₂": 136, "elastic constant C₄₄": 144}, "minus_measured": {"isotropic Young's modulus": 50, "elastic constant C₁₁": 82, "elastic constant C₁₂": 37, "elastic constant C₄₄": 15}}], "meta-GGAs": [{"method": "LAK", "program": "VASP 6.6.1", "structure_from": "LAK", "calculation": "small strains", "magnetic_order_of_its_ground_state": "antiferromagnetic", "values": {"isotropic Young's modulus": 264, "elastic constant C₁₁": 273, "elastic constant C₁₂": 20.4, "elastic constant C₄₄": 120}, "minus_measured": {"isotropic Young's modulus": -78, "elastic constant C₁₁": -142, "elastic constant C₁₂": -78.3, "elastic constant C₄₄": -9}}, {"method": "MS2", "program": "VASP 6.6.1", "structure_from": "MS2", "calculation": "small strains", "values": {"isotropic Young's modulus": 416, "elastic constant C₁₁": 541, "elastic constant C₁₂": 133, "elastic constant C₄₄": 146}, "minus_measured": {"isotropic Young's modulus": 74, "elastic constant C₁₁": 126, "elastic constant C₁₂": 34, "elastic constant C₄₄": 17}}, {"method": "OFR2", "program": "VASP 6.6.1", "structure_from": "OFR2", "calculation": "small strains", "values": {"isotropic Young's modulus": 418, "elastic constant C₁₁": 527, "elastic constant C₁₂": 140, "elastic constant C₄₄": 154}, "minus_measured": {"isotropic Young's modulus": 76, "elastic constant C₁₁": 112, "elastic constant C₁₂": 41, "elastic constant C₄₄": 25}}, {"method": "revTPSS", "program": "VASP 6.6.1", "structure_from": "revTPSS", "calculation": "small strains", "values": {"isotropic Young's modulus": 425, "elastic constant C₁₁": 536, "elastic constant C₁₂": 137, "elastic constant C₄₄": 155}, "minus_measured": {"isotropic Young's modulus": 83, "elastic constant C₁₁": 120, "elastic constant C₁₂": 38, "elastic constant C₄₄": 26}}, {"method": "r²SCAN", "program": "our DFT code", "structure_from": "r²SCAN", "calculation": "small strains", "magnetic_order_of_its_ground_state": "antiferromagnetic", "values": {"isotropic Young's modulus": 352, "elastic constant C₁₁": 384, "elastic constant C₁₂": 28.0, "elastic constant C₄₄": 149}, "minus_measured": {"isotropic Young's modulus": 10, "elastic constant C₁₁": -32, "elastic constant C₁₂": -70.7, "elastic constant C₄₄": 20}, "vCPU_hours": 20, "longest_run": "Our DFT code, r²SCAN relaxation in a fixed cell for the elastic constants (8 atoms, 15×15×15 k-mesh, spin-polarised, 3 steps): 22 min on 16 vCPUs (Intel Xeon)"}, {"method": "r²SCAN", "program": "VASP 6.6.1", "structure_from": "r²SCAN", "calculation": "small strains", "magnetic_order_of_its_ground_state": "antiferromagnetic", "values": {"isotropic Young's modulus": 354, "elastic constant C₁₁": 386, "elastic constant C₁₂": 28.4, "elastic constant C₄₄": 150}, "minus_measured": {"isotropic Young's modulus": 12, "elastic constant C₁₁": -30, "elastic constant C₁₂": -70.3, "elastic constant C₄₄": 21}}, {"method": "r²SCAN+D3", "program": "our DFT code", "structure_from": "r²SCAN+D3", "calculation": "small strains", "magnetic_order_of_its_ground_state": "antiferromagnetic, undecided", "caution": "Some of these results are doubtful; see the notes after them.", "values": {"isotropic Young's modulus": 382, "elastic constant C₁₁": 425, "elastic constant C₁₂": 38.0, "elastic constant C₄₄": 157}, "minus_measured": {"isotropic Young's modulus": 40, "elastic constant C₁₁": 10, "elastic constant C₁₂": -60.7, "elastic constant C₄₄": 28}, "vCPU_hours": 26, "longest_run": "Our DFT code, r²SCAN+D3 relaxation in a fixed cell for the elastic constants (8 atoms, 15×15×15 k-mesh, spin-polarised, 4 steps): 21 min on 16 vCPUs (Intel Xeon)", "notes_on_the_results": {"notes": ["The constants are rough, as the moments change abruptly under strain."]}}, {"method": "r²SCAN+D4", "program": "our DFT code", "structure_from": "r²SCAN+D4", "calculation": "small strains", "magnetic_order_of_its_ground_state": "antiferromagnetic", "caution": "Some of these results are doubtful; see the notes after them.", "values": {"isotropic Young's modulus": 372, "elastic constant C₁₁": 411, "elastic constant C₁₂": 36.6, "elastic constant C₄₄": 154}, "minus_measured": {"isotropic Young's modulus": 30, "elastic constant C₁₁": -4, "elastic constant C₁₂": -62.1, "elastic constant C₄₄": 25}, "vCPU_hours": 23, "longest_run": "Our DFT code, r²SCAN+D4 relaxation in a fixed cell for the elastic constants (8 atoms, 15×15×15 k-mesh, spin-polarised, 4 steps): 17 min on 16 vCPUs (Intel Xeon)", "notes_on_the_results": {"notes": ["The constants are rough, as the moments change abruptly under strain."]}}, {"method": "r²SCAN+rVV10", "program": "our DFT code", "structure_from": "r²SCAN+rVV10", "calculation": "small strains", "magnetic_order_of_its_ground_state": "antiferromagnetic", "caution": "Some of these results are doubtful; see the notes after them.", "values": {"isotropic Young's modulus": 371, "elastic constant C₁₁": 410, "elastic constant C₁₂": 36.4, "elastic constant C₄₄": 154}, "minus_measured": {"isotropic Young's modulus": 29, "elastic constant C₁₁": -6, "elastic constant C₁₂": -62.3, "elastic constant C₄₄": 25}, "vCPU_hours": 27, "longest_run": "Our DFT code, r²SCAN+rVV10 relaxation in a fixed cell for the elastic constants (8 atoms, 15×15×15 k-mesh, spin-polarised, 4 steps): 22 min on 16 vCPUs (Intel Xeon)", "notes_on_the_results": {"notes": ["The constants are rough, as the moments change abruptly under strain."]}}], "hybrid functionals": [{"method": "B3LYP", "program": "our DFT code", "structure_from": "B3LYP", "calculation": "small strains in a hybrid", "magnetic_order_of_its_ground_state": "antiferromagnetic", "qualified_as": {"elastic constant C₁₁": "in the listed cell's axes, as a mean over any domains of the calculated R-3c structure", "elastic constant C₁₂": "in the listed cell's axes, as a mean over any domains of the calculated R-3c structure", "elastic constant C₄₄": "in the listed cell's axes, as a mean over any domains of the calculated R-3c structure"}, "caution": "Some of these results are doubtful; see the notes after them.", "values": {"isotropic Young's modulus": 145, "elastic constant C₁₁": 147, "elastic constant C₁₂": 55.7, "elastic constant C₄₄": 73.8}, "minus_measured": {"isotropic Young's modulus": -197, "elastic constant C₁₁": -268, "elastic constant C₁₂": -43.0, "elastic constant C₄₄": -54.9}, "vCPU_hours": 11, "longest_run": "Our DFT code, B3LYP relaxation in a fixed cell for the elastic constants (8 atoms, 108 k-points, spin-polarised, 6 steps): 14 min on 16 vCPUs (Intel Xeon)", "notes_on_the_results": {"notes": ["Our DFT code strained the relaxed crystal in B3LYP. Its stresses aren't corrected for its coarse k-mesh, since r²SCAN may not hold this insulator's state."]}}, {"method": "HSE06", "program": "our DFT code", "structure_from": "HSE06", "calculation": "small strains in HSE06", "magnetic_order_of_its_ground_state": "antiferromagnetic", "qualified_as": {"elastic constant C₁₁": "in the listed cell's axes, as a mean over any domains of the calculated R-3c structure", "elastic constant C₁₂": "in the listed cell's axes, as a mean over any domains of the calculated R-3c structure", "elastic constant C₄₄": "in the listed cell's axes, as a mean over any domains of the calculated R-3c structure"}, "notes": ["Our DFT code strained the relaxed crystal in HSE06. Its stresses aren't corrected for its coarse k-mesh, since r²SCAN may not hold this insulator's state."], "values": {"isotropic Young's modulus": 171, "elastic constant C₁₁": 175, "elastic constant C₁₂": 57.5, "elastic constant C₄₄": 82.6}, "minus_measured": {"isotropic Young's modulus": -171, "elastic constant C₁₁": -240, "elastic constant C₁₂": -41.2, "elastic constant C₄₄": -46.1}, "vCPU_hours": 12, "longest_run": "Our DFT code, HSE06 relaxation in a fixed cell for the elastic constants (8 atoms, 108 k-points, spin-polarised, 5 steps): 16 min on 16 vCPUs (Intel Xeon)"}, {"method": "HSE06+D3", "program": "our DFT code", "structure_from": "HSE06+D3", "calculation": "small strains in HSE06", "magnetic_order_of_its_ground_state": "antiferromagnetic", "qualified_as": {"elastic constant C₁₁": "in the listed cell's axes, as a mean over any domains of the calculated R-3c structure", "elastic constant C₁₂": "in the listed cell's axes, as a mean over any domains of the calculated R-3c structure", "elastic constant C₄₄": "in the listed cell's axes, as a mean over any domains of the calculated R-3c structure"}, "notes": ["Our DFT code strained the relaxed crystal in HSE06+D3. Its stresses aren't corrected for its coarse k-mesh, since r²SCAN may not hold this insulator's state."], "values": {"isotropic Young's modulus": 200, "elastic constant C₁₁": 206, "elastic constant C₁₂": 61.7, "elastic constant C₄₄": 94.8}, "minus_measured": {"isotropic Young's modulus": -142, "elastic constant C₁₁": -210, "elastic constant C₁₂": -37.0, "elastic constant C₄₄": -33.9}, "vCPU_hours": 10.0, "longest_run": "Our DFT code, HSE06+D3 relaxation in a fixed cell for the elastic constants (8 atoms, 108 k-points, spin-polarised, 5 steps): 14 min on 16 vCPUs (Intel Xeon)"}, {"method": "HSEsol", "program": "our DFT code", "structure_from": "HSEsol", "calculation": "small strains in a hybrid", "magnetic_order_of_its_ground_state": "antiferromagnetic", "qualified_as": {"elastic constant C₁₁": "in the listed cell's axes, as a mean over any domains of the calculated R-3c structure", "elastic constant C₁₂": "in the listed cell's axes, as a mean over any domains of the calculated R-3c structure", "elastic constant C₄₄": "in the listed cell's axes, as a mean over any domains of the calculated R-3c structure"}, "caution": "Some of these results are doubtful; see the notes after them.", "values": {"isotropic Young's modulus": 187, "elastic constant C₁₁": 191, "elastic constant C₁₂": 60.8, "elastic constant C₄₄": 89.9}, "minus_measured": {"isotropic Young's modulus": -155, "elastic constant C₁₁": -224, "elastic constant C₁₂": -37.9, "elastic constant C₄₄": -38.8}, "vCPU_hours": 11, "longest_run": "Our DFT code, HSEsol relaxation in a fixed cell for the elastic constants (8 atoms, 108 k-points, spin-polarised, 5 steps): 13 min on 16 vCPUs (Intel Xeon)", "notes_on_the_results": {"notes": ["Our DFT code strained the relaxed crystal in HSEsol. Its stresses aren't corrected for its coarse k-mesh, since r²SCAN may not hold this insulator's state."]}}, {"method": "PBE0", "program": "our DFT code", "structure_from": "PBE0", "calculation": "small strains in a hybrid", "magnetic_order_of_its_ground_state": "antiferromagnetic", "qualified_as": {"elastic constant C₁₁": "in the listed cell's axes, as a mean over any domains of the calculated R-3c structure", "elastic constant C₁₂": "in the listed cell's axes, as a mean over any domains of the calculated R-3c structure", "elastic constant C₄₄": "in the listed cell's axes, as a mean over any domains of the calculated R-3c structure"}, "notes": ["Our DFT code strained the relaxed crystal in PBE0. Its stresses aren't corrected for its coarse k-mesh, since r²SCAN may not hold this insulator's state."], "values": {"isotropic Young's modulus": 176, "elastic constant C₁₁": 179, "elastic constant C₁₂": 57.8, "elastic constant C₄₄": 85.0}, "minus_measured": {"isotropic Young's modulus": -166, "elastic constant C₁₁": -236, "elastic constant C₁₂": -40.9, "elastic constant C₄₄": -43.7}, "vCPU_hours": 17, "longest_run": "Our DFT code, PBE0 relaxation in a fixed cell for the elastic constants (8 atoms, 108 k-points, spin-polarised, 6 steps): 19 min on 16 vCPUs (AMD EPYC)"}, {"method": "r²SCAN0", "program": "our DFT code", "structure_from": "r²SCAN0", "calculation": "small strains in a hybrid", "magnetic_order_of_its_ground_state": "antiferromagnetic", "qualified_as": {"elastic constant C₁₁": "in the listed cell's axes, as a mean over any domains of the calculated R-3c structure", "elastic constant C₁₂": "in the listed cell's axes, as a mean over any domains of the calculated R-3c structure", "elastic constant C₄₄": "in the listed cell's axes, as a mean over any domains of the calculated R-3c structure"}, "notes": ["With unscreened exchange a metal's shear constants may be further off."], "caution": "Some of these results are doubtful; see the notes after them.", "values": {"isotropic Young's modulus": 181, "elastic constant C₁₁": 189, "elastic constant C₁₂": 68.1, "elastic constant C₄₄": 86.8}, "minus_measured": {"isotropic Young's modulus": -161, "elastic constant C₁₁": -226, "elastic constant C₁₂": -30.6, "elastic constant C₄₄": -41.9}, "vCPU_hours": 54, "longest_run": "Our DFT code, r²SCAN0 single point for the elastic constants (8 atoms, 175 k-points, spin-polarised): 65 min on 16 vCPUs (AMD EPYC)", "notes_on_the_results": {"notes": ["Our DFT code strained the relaxed crystal in r²SCAN0. Its largest moment is 3.44 μB. Its stresses are corrected for a coarse k-mesh by runs of r²SCAN.", "r²SCAN has next to no gap there, so that correction is rough.", "With 175 k-points on the coarse mesh in place of 108, the bulk and shear moduli are 108 and 74.3 GPa, and single strains' stiffnesses move by up to 1%."]}}, {"method": "r²SCANh", "program": "our DFT code", "structure_from": "r²SCANh", "calculation": "small strains in a hybrid", "magnetic_order_of_its_ground_state": "antiferromagnetic", "qualified_as": {"elastic constant C₁₁": "in the listed cell's axes, as a mean over any domains of the calculated R-3c structure", "elastic constant C₁₂": "in the listed cell's axes, as a mean over any domains of the calculated R-3c structure", "elastic constant C₄₄": "in the listed cell's axes, as a mean over any domains of the calculated R-3c structure"}, "notes": ["Our DFT code strained the relaxed crystal in r²SCANh. Its stresses aren't corrected for its coarse k-mesh, since r²SCAN may not hold this insulator's state."], "values": {"isotropic Young's modulus": 185, "elastic constant C₁₁": 188, "elastic constant C₁₂": 57.2, "elastic constant C₄₄": 89.2}, "minus_measured": {"isotropic Young's modulus": -157, "elastic constant C₁₁": -228, "elastic constant C₁₂": -41.5, "elastic constant C₄₄": -39.5}, "vCPU_hours": 11, "longest_run": "Our DFT code, r²SCANh relaxation in a fixed cell for the elastic constants (8 atoms, 108 k-points, spin-polarised, 6 steps): 14 min on 16 vCPUs (Intel Xeon)"}]}, "without_a_value": [{"methods": ["small strains, on PBE+U in our DFT code"], "why": "Our set-up doesn't run it: It has no ground state to start from. PBE+U's Hubbard U and elements' energies were fitted to oxides, and don't hold in an alloy."}, {"methods": ["small strains, on SCAN in VASP"], "why": "It ran, and gave no value of this that we count. Its report says: Stiffness: no result. A strained cell's calculation didn't finish."}], "notes_on_the_results": {"notes_on_several_methods": [{"methods": ["B3LYP", "HSE06", "HSE06+D3", "HSEsol", "PBE0", "r²SCAN0", "r²SCANh"], "note": "Its relaxed structure has space group R-3c."}]}}